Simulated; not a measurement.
{"formula": "UO2", "space_group": "Fm-3m", "property": "magnetic order and moments", "units": {"spin moment of U": "μB"}, "notes": ["A real order can be non-collinear, or repeat over a longer distance than any of the few arrangements that are calculated.", "An ordered moment that is measured by neutrons includes the orbital part, and in an antiferromagnet is lowered by zero-point fluctuations of the spins, while a calculated one is the spin within a sphere.", "An atom's calculated moment is the spin within a sphere whose radius is about 0.4 of its shortest bond. That isn't what is measured: in an ionic crystal it leaves out part of the ion's spin, a tenth in one test. So no difference from a measured moment is worked out.", "A calculated order is given here only by its sort, so an antiferromagnetic one may have another pattern than the measured one.", "The measured volume is a single paper's, mostly at room temperature, and other papers' can differ from it by 1 or 2%.", "A ground state's magnetic order is among collinear orders.", "A ground state's spin moment of U is of the spin within an atomic sphere.", "A hybrid's magnetic order is among a few collinear orders from r²SCAN's search.", "The starting structure is a measured one from the Crystallography Open Database, with 3 atoms in the primitive cell.", "Each ground state has the lowest of a few collinear magnetic orders, which needn't be the real crystal's.", "A method without structure_from relaxed the crystal itself. Its time sums all of its runs on this crystal, with any search of magnetic orders. A method with structure_from starts from that ground state, whose runs its time leaves out, and so does one with relaxed_again_from, which then relaxes the crystal by its own method. Runs on elements and free atoms, which many crystals share, are mostly left out too. Machines differ, so like runs' times can differ severalfold. K-points are counted before symmetry."], "notes_on_several_methods": [{"methods": ["LDA", "AM05", "BLYP", "PBE", "PBEsol", "revPBE", "RPBE", "BEEF-vdW", "optB86b-vdW", "optB88-vdW", "PBE+D3", "rev-vdW-DF2", "revPBE+D3", "rVV10", "vdW-DF-cx", "vdW-DF2", "vdW-DF3-opt2", "revTPSS", "SCAN"], "note": "The ground state's runs didn't search the filling of the open d or f shell, so a state of lower energy, perhaps with a gap, may have been missed."}], "measured": [{"quantity": "magnetic order", "value": "antiferromagnetic", "conditions": "in a transverse 3-k pattern, by neutron diffraction, at low temperature", "source": "quoted by Wilkins et al., arXiv:cond-mat/0403535, 2004"}, {"quantity": "ordered moment of U", "value": 1.74, "source": "quoted by Wang et al., arXiv:1201.5003, 2012", "remark": "In U the orbital moment opposes the spin and is often the larger, so the measured moment can't be compared with a calculated spin, and any nearness of the two is chance."}], "calculated": {"the local density approximation": [{"method": "LDA", "program": "our DFT code", "values": {"magnetic order": "ferromagnetic", "spin moment of U": 1.6}, "volume_above_measured_percent": -8.0, "vCPU_hours": 0.31, "longest_run": "Our DFT code, LDA relaxation (3 atoms, 20×20×20 k-mesh, spin-polarised, 4 steps): 23 s on 4 vCPUs (AMD EPYC)"}], "GGAs": [{"method": "AM05", "program": "VASP 6.6.1", "values": {"magnetic order": "ferromagnetic", "spin moment of U": 1.65}, "volume_above_measured_percent": -6.3}, {"method": "BLYP", "program": "our DFT code", "values": {"magnetic order": "ferromagnetic", "spin moment of U": 1.71}, "volume_above_measured_percent": 1.8, "vCPU_hours": 0.33, "longest_run": "Our DFT code, BLYP relaxation (3 atoms, 6,912 k-points, spin-polarised, 2 steps): 19 s on 4 vCPUs (AMD EPYC)"}, {"method": "PBE", "program": "VASP 6.6.1", "values": {"magnetic order": "ferromagnetic", "spin moment of U": 1.69}, "volume_above_measured_percent": -2.7}, {"method": "PBE", "program": "our DFT code", "values": {"magnetic order": "ferromagnetic", "spin moment of U": 1.67}, "volume_above_measured_percent": -2.5, "vCPU_hours": 0.29, "longest_run": "Our DFT code, PBE relaxation (12 atoms, 256 k-points, spin-polarised, 6 steps): 18 s on 16 vCPUs (Intel Xeon)"}, {"method": "PBEsol", "program": "our DFT code", "values": {"magnetic order": "ferromagnetic", "spin moment of U": 1.62}, "volume_above_measured_percent": -6.1, "vCPU_hours": 0.22, "longest_run": "Our DFT code, PBEsol single point (12 atoms, 675 k-points, spin-polarised): 25 s on 4 vCPUs (AMD EPYC)"}, {"method": "PBEsol", "program": "VASP 6.6.1", "values": {"magnetic order": "ferromagnetic", "spin moment of U": 1.64}, "volume_above_measured_percent": -6.3}, {"method": "revPBE", "program": "our DFT code", "values": {"magnetic order": "ferromagnetic", "spin moment of U": 1.69}, "volume_above_measured_percent": -1.0, "vCPU_hours": 0.34, "longest_run": "Our DFT code, revPBE relaxation (12 atoms, 256 k-points, spin-polarised, 6 steps): 22 s on 16 vCPUs (Intel Xeon)"}, {"method": "RPBE", "program": "our DFT code", "values": {"magnetic order": "ferromagnetic", "spin moment of U": 1.7}, "volume_above_measured_percent": -0.4, "vCPU_hours": 0.35, "longest_run": "Our DFT code, RPBE single point (6 atoms, 216 k-points, spin-polarised, light settings): 21 s on 4 vCPUs (AMD EPYC)"}], "GGAs with dispersion forces": [{"method": "BEEF-vdW", "program": "VASP 6.6.1", "values": {"magnetic order": "ferromagnetic", "spin moment of U": 1.77}, "volume_above_measured_percent": -0.6}, {"method": "optB86b-vdW", "program": "VASP 6.6.1", "values": {"magnetic order": "ferromagnetic", "spin moment of U": 1.68}, "volume_above_measured_percent": -4.0}, {"method": "optB88-vdW", "program": "VASP 6.6.1", "values": {"magnetic order": "ferromagnetic", "spin moment of U": 1.7}, "volume_above_measured_percent": -2.5}, {"method": "PBE+D3", "program": "our DFT code", "values": {"magnetic order": "ferromagnetic", "spin moment of U": 1.66}, "volume_above_measured_percent": -4.1, "vCPU_hours": 0.27, "longest_run": "Our DFT code, PBE+D3 single point (12 atoms, 675 k-points, spin-polarised): 26 s on 4 vCPUs (AMD EPYC)"}, {"method": "rev-vdW-DF2", "program": "VASP 6.6.1", "values": {"magnetic order": "ferromagnetic", "spin moment of U": 1.68}, "volume_above_measured_percent": -3.8}, {"method": "revPBE+D3", "program": "our DFT code", "values": {"magnetic order": "ferromagnetic", "spin moment of U": 1.66}, "volume_above_measured_percent": -4.2, "vCPU_hours": 0.27, "longest_run": "Our DFT code, revPBE+D3 single point (12 atoms, 675 k-points, spin-polarised): 54 s on 4 vCPUs (AMD EPYC)"}, {"method": "rVV10", "program": "VASP 6.6.1", "qualified_as": {"magnetic order": "undecided"}, "values": {"magnetic order": "antiferromagnetic", "spin moment of U": 1.66}, "volume_above_measured_percent": 0.9}, {"method": "vdW-DF-cx", "program": "VASP 6.6.1", "values": {"magnetic order": "ferromagnetic", "spin moment of U": 1.67}, "volume_above_measured_percent": -5.2}, {"method": "vdW-DF2", "program": "VASP 6.6.1", "values": {"magnetic order": "antiferromagnetic", "spin moment of U": 1.71}, "volume_above_measured_percent": 6.7}, {"method": "vdW-DF3-opt2", "program": "VASP 6.6.1", "values": {"magnetic order": "ferromagnetic", "spin moment of U": 1.68}, "volume_above_measured_percent": -4.2}], "meta-GGAs": [{"method": "MS2", "program": "VASP 6.6.1", "qualified_as": {"magnetic order": "undecided"}, "values": {"magnetic order": "antiferromagnetic", "spin moment of U": 1.61}, "volume_above_measured_percent": -2.6}, {"method": "revTPSS", "program": "VASP 6.6.1", "values": {"magnetic order": "ferromagnetic", "spin moment of U": 1.67}, "volume_above_measured_percent": -4.6}, {"method": "r²SCAN", "program": "our DFT code", "values": {"magnetic order": "antiferromagnetic", "spin moment of U": 1.66}, "volume_above_measured_percent": 0.1, "vCPU_hours": 3.2, "longest_run": "Our DFT code, r²SCAN relaxation (6 atoms, 256 k-points, spin-polarised, 11 steps): 4.8 min on 16 vCPUs (AMD EPYC)"}, {"method": "r²SCAN+D3", "program": "our DFT code", "values": {"magnetic order": "antiferromagnetic", "spin moment of U": 1.66}, "volume_above_measured_percent": -0.7, "vCPU_hours": 2.9, "longest_run": "Our DFT code, r²SCAN+D3 relaxation (6 atoms, 256 k-points, spin-polarised, 11 steps): 3.1 min on 16 vCPUs (Intel Xeon)"}, {"method": "r²SCAN+D4", "program": "our DFT code", "values": {"magnetic order": "antiferromagnetic", "spin moment of U": 1.66}, "volume_above_measured_percent": -0.6, "vCPU_hours": 2.8, "longest_run": "Our DFT code, r²SCAN+D4 relaxation (6 atoms, 256 k-points, spin-polarised, 11 steps): 2.9 min on 16 vCPUs (Intel Xeon)"}, {"method": "r²SCAN+rVV10", "program": "our DFT code", "values": {"magnetic order": "antiferromagnetic", "spin moment of U": 1.65}, "volume_above_measured_percent": -0.9, "vCPU_hours": 5.6, "longest_run": "Our DFT code, r²SCAN+rVV10 relaxation (12 atoms, 120 k-points, spin-polarised, 10 steps): 3.1 min on 16 vCPUs (AMD EPYC)"}], "functionals with a Hubbard U": [{"method": "r²SCAN+U", "program": "our DFT code", "values": {"magnetic order": "antiferromagnetic", "spin moment of U": 1.7}, "volume_above_measured_percent": 1.0, "vCPU_hours": 1.1, "longest_run": "Our DFT code, r²SCAN+U relaxation (3 atoms, 8×8×8 k-mesh, spin-polarised, 11 steps): 84 s on 4 vCPUs (AMD EPYC)"}], "hybrid functionals": [{"method": "B3LYP", "program": "our DFT code", "values": {"magnetic order": "antiferromagnetic", "spin moment of U": 1.72}, "volume_above_measured_percent": 3.0, "vCPU_hours": 9.9, "longest_run": "Our DFT code, B3LYP relaxation (6 atoms, 108 k-points, spin-polarised, 7 steps): 9.6 min on 16 vCPUs (Intel Xeon)"}, {"method": "HSE06", "program": "our DFT code", "values": {"magnetic order": "antiferromagnetic", "spin moment of U": 1.71}, "volume_above_measured_percent": -0.5, "vCPU_hours": 8.1, "longest_run": "Our DFT code, HSE06 relaxation (6 atoms, 108 k-points, spin-polarised, 6 steps): 7.5 min on 16 vCPUs (Intel Xeon)"}, {"method": "HSE06+D3", "program": "our DFT code", "values": {"magnetic order": "antiferromagnetic", "spin moment of U": 1.7}, "volume_above_measured_percent": -2.7, "vCPU_hours": 12, "longest_run": "Our DFT code, HSE06+D3 relaxation (6 atoms, 108 k-points, spin-polarised, 7 steps): 15 min on 16 vCPUs (AMD EPYC)"}, {"method": "HSEsol", "program": "our DFT code", "values": {"magnetic order": "antiferromagnetic", "spin moment of U": 1.69}, "volume_above_measured_percent": -2.7, "vCPU_hours": 8.7, "longest_run": "Our DFT code, HSEsol relaxation (6 atoms, 108 k-points, spin-polarised, 7 steps): 9.7 min on 16 vCPUs (AMD EPYC)"}, {"method": "PBE0", "program": "our DFT code", "values": {"magnetic order": "antiferromagnetic", "spin moment of U": 1.71}, "volume_above_measured_percent": -0.4, "vCPU_hours": 9.7, "longest_run": "Our DFT code, PBE0 relaxation (6 atoms, 108 k-points, spin-polarised, 7 steps): 6.6 min on 16 vCPUs (AMD EPYC)"}, {"method": "r²SCAN0", "program": "our DFT code", "values": {"magnetic order": "antiferromagnetic", "spin moment of U": 1.72}, "volume_above_measured_percent": -0.4, "vCPU_hours": 8.6, "longest_run": "Our DFT code, r²SCAN0 relaxation (6 atoms, 108 k-points, spin-polarised, 7 steps): 7.2 min on 16 vCPUs (AMD EPYC)"}, {"method": "r²SCANh", "program": "our DFT code", "values": {"magnetic order": "antiferromagnetic", "spin moment of U": 1.7}, "volume_above_measured_percent": 0.1, "vCPU_hours": 7.1, "longest_run": "Our DFT code, r²SCAN relaxation (6 atoms, 256 k-points, spin-polarised, 11 steps): 4.8 min on 16 vCPUs (AMD EPYC)"}]}, "without_a_value": [{"methods": ["LAK in VASP"], "why": "It gave no result. The structure did not settle into a minimum."}, {"methods": ["r²SCAN-L in VASP"], "why": "Our set-up doesn't run it."}, {"methods": ["OFR2 in VASP"], "why": "Our set-up doesn't run it."}, {"methods": ["r²SCAN in ABINIT"], "why": "Our set-up doesn't run it."}, {"methods": ["linear response for U and V", "linear response for U and V in r²SCAN"], "why": "Our set-up doesn't run it: Linear response is set up here to give a U to the d shells of Sc to Cu, Y to Ag and Hf to Au, and this crystal has none of those."}], "notes_on_the_results": {"notes": ["The ground states with a U are in r²SCAN+U (U = 1 eV on uranium)."], "notes_on_several_methods": [{"methods": "all", "note": "The real moments on uranium, and their order, may be quite different, or they may vanish."}]}}